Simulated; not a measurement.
{"formula": "ZrRh3", "space_group": "Pm-3m", "property": "cell", "units": {"volume": "Å³ per atom", "a": "Å"}, "notes": ["The measured volume is a single paper's, mostly at room temperature, and other papers' can differ from it by 1 or 2%.", "A calculated cell leaves out zero-point and thermal expansion, unless its method names them.", "The starting structure is a measured one from the Crystallography Open Database, with 4 atoms in the primitive cell.", "A method without structure_from relaxed the crystal itself. Its time sums all of its runs on this crystal, with any search of magnetic orders. A method with structure_from starts from that ground state, whose runs its time leaves out, and so does one with relaxed_again_from, which then relaxes the crystal by its own method. Runs on elements and free atoms, which many crystals share, are mostly left out too. Machines differ, so like runs' times can differ severalfold. K-points are counted before symmetry."], "measured": [{"quantity": "volume", "value": 15.06, "conditions": "at an unlisted temperature", "source": "Institute of Physics Conference Series 37, 85, 1978; COD 1539035"}, {"quantity": "a", "value": 3.92, "conditions": "at an unlisted temperature", "source": "Institute of Physics Conference Series 37, 85, 1978; COD 1539035"}], "calculated": {"the local density approximation": [{"method": "LDA", "program": "our DFT code", "values": {"volume": 14.56, "a": 3.876}, "minus_measured": {"volume": -0.5, "a": -0.044}, "volume_above_measured_percent": -3.3, "vCPU_hours": 0.07, "longest_run": "Our DFT code, LDA single point (8 atoms, 432 k-points, spin-polarised, light settings): 14 s on 4 vCPUs (AMD EPYC)"}], "GGAs": [{"method": "AM05", "program": "VASP 6.6.1", "values": {"volume": 14.81, "a": 3.899}, "minus_measured": {"volume": -0.25, "a": -0.021}, "volume_above_measured_percent": -1.6}, {"method": "BLYP", "program": "our DFT code", "values": {"volume": 16.24, "a": 4.02}, "minus_measured": {"volume": 1.18, "a": 0.1}, "volume_above_measured_percent": 7.8, "vCPU_hours": 0.088, "longest_run": "Our DFT code, BLYP relaxation (4 atoms, 3,456 k-points, 4 steps): 13 s on 4 vCPUs (AMD EPYC)"}, {"method": "PBE", "program": "our DFT code", "values": {"volume": 15.47, "a": 3.955}, "minus_measured": {"volume": 0.41, "a": 0.035}, "volume_above_measured_percent": 2.7, "vCPU_hours": 0.079, "longest_run": "Our DFT code, PBE single point (8 atoms, 432 k-points, spin-polarised, light settings): 15 s on 4 vCPUs (AMD EPYC)"}, {"method": "PBEsol", "program": "our DFT code", "values": {"volume": 14.88, "a": 3.904}, "minus_measured": {"volume": -0.18, "a": -0.016}, "volume_above_measured_percent": -1.2, "vCPU_hours": 0.072, "longest_run": "Our DFT code, PBEsol single point (8 atoms, 432 k-points, spin-polarised, light settings): 14 s on 4 vCPUs (AMD EPYC)"}, {"method": "revPBE", "program": "our DFT code", "values": {"volume": 15.68, "a": 3.973}, "minus_measured": {"volume": 0.62, "a": 0.053}, "volume_above_measured_percent": 4.1, "vCPU_hours": 0.073, "longest_run": "Our DFT code, revPBE single point (8 atoms, 432 k-points, spin-polarised, light settings): 15 s on 4 vCPUs (AMD EPYC)"}, {"method": "RPBE", "program": "our DFT code", "values": {"volume": 15.77, "a": 3.981}, "minus_measured": {"volume": 0.71, "a": 0.061}, "volume_above_measured_percent": 4.7, "vCPU_hours": 0.08, "longest_run": "Our DFT code, RPBE single point (8 atoms, 432 k-points, spin-polarised, light settings): 17 s on 4 vCPUs (AMD EPYC)"}], "GGAs with dispersion forces": [{"method": "BEEF-vdW", "program": "VASP 6.6.1", "values": {"volume": 15.7, "a": 3.975}, "minus_measured": {"volume": 0.64, "a": 0.055}, "volume_above_measured_percent": 4.2}, {"method": "optB86b-vdW", "program": "VASP 6.6.1", "values": {"volume": 15.17, "a": 3.929}, "minus_measured": {"volume": 0.11, "a": 0.009}, "volume_above_measured_percent": 0.7}, {"method": "optB88-vdW", "program": "VASP 6.6.1", "values": {"volume": 15.46, "a": 3.954}, "minus_measured": {"volume": 0.4, "a": 0.034}, "volume_above_measured_percent": 2.7}, {"method": "PBE+D3", "program": "our DFT code", "values": {"volume": 14.99, "a": 3.914}, "minus_measured": {"volume": -0.07, "a": -0.006}, "volume_above_measured_percent": -0.5, "vCPU_hours": 0.073, "longest_run": "Our DFT code, PBE+D3 single point (8 atoms, 432 k-points, spin-polarised, light settings): 15 s on 4 vCPUs (AMD EPYC)"}, {"method": "rev-vdW-DF2", "program": "VASP 6.6.1", "values": {"volume": 15.21, "a": 3.933}, "minus_measured": {"volume": 0.15, "a": 0.013}, "volume_above_measured_percent": 1.0}, {"method": "revPBE+D3", "program": "our DFT code", "values": {"volume": 14.77, "a": 3.894}, "minus_measured": {"volume": -0.29, "a": -0.026}, "volume_above_measured_percent": -1.9, "vCPU_hours": 0.072, "longest_run": "Our DFT code, revPBE+D3 single point (8 atoms, 432 k-points, spin-polarised, light settings): 14 s on 4 vCPUs (AMD EPYC)"}, {"method": "rVV10", "program": "VASP 6.6.1", "values": {"volume": 15.89, "a": 3.991}, "minus_measured": {"volume": 0.83, "a": 0.071}, "volume_above_measured_percent": 5.5}, {"method": "vdW-DF-cx", "program": "VASP 6.6.1", "values": {"volume": 14.97, "a": 3.912}, "minus_measured": {"volume": -0.09, "a": -0.008}, "volume_above_measured_percent": -0.6}, {"method": "vdW-DF2", "program": "VASP 6.6.1", "values": {"volume": 16.76, "a": 4.062}, "minus_measured": {"volume": 1.7, "a": 0.142}, "volume_above_measured_percent": 11.3}, {"method": "vdW-DF3-opt2", "program": "VASP 6.6.1", "values": {"volume": 15.16, "a": 3.929}, "minus_measured": {"volume": 0.1, "a": 0.009}, "volume_above_measured_percent": 0.7}], "meta-GGAs": [{"method": "LAK", "program": "VASP 6.6.1", "values": {"volume": 15.94, "a": 3.995}, "minus_measured": {"volume": 0.88, "a": 0.075}, "volume_above_measured_percent": 5.8}, {"method": "MS2", "program": "VASP 6.6.1", "values": {"volume": 15.0, "a": 3.915}, "minus_measured": {"volume": -0.06, "a": -0.005}, "volume_above_measured_percent": -0.4}, {"method": "OFR2", "program": "VASP 6.6.1", "values": {"volume": 15.01, "a": 3.916}, "minus_measured": {"volume": -0.05, "a": -0.004}, "volume_above_measured_percent": -0.3}, {"method": "revTPSS", "program": "VASP 6.6.1", "values": {"volume": 14.96, "a": 3.911}, "minus_measured": {"volume": -0.1, "a": -0.009}, "volume_above_measured_percent": -0.7}, {"method": "r²SCAN", "program": "our DFT code", "values": {"volume": 15.17, "a": 3.93}, "minus_measured": {"volume": 0.11, "a": 0.01}, "volume_above_measured_percent": 0.7, "vCPU_hours": 0.13, "longest_run": "Our DFT code, r²SCAN single point (8 atoms, 432 k-points, spin-polarised, light settings): 30 s on 4 vCPUs (AMD EPYC)"}, {"method": "r²SCAN", "program": "VASP 6.6.1", "values": {"volume": 15.18, "a": 3.931}, "minus_measured": {"volume": 0.12, "a": 0.011}, "volume_above_measured_percent": 0.8}, {"method": "r²SCAN+D3", "program": "our DFT code", "values": {"volume": 14.96, "a": 3.911}, "minus_measured": {"volume": -0.1, "a": -0.009}, "volume_above_measured_percent": -0.7, "vCPU_hours": 0.13, "longest_run": "Our DFT code, r²SCAN+D3 single point (8 atoms, 432 k-points, spin-polarised, light settings): 28 s on 4 vCPUs (AMD EPYC)"}, {"method": "r²SCAN+D4", "program": "our DFT code", "values": {"volume": 15.04, "a": 3.919}, "minus_measured": {"volume": -0.02, "a": -0.001}, "volume_above_measured_percent": -0.1, "vCPU_hours": 0.13, "longest_run": "Our DFT code, r²SCAN+D4 single point (8 atoms, 432 k-points, spin-polarised, light settings): 29 s on 4 vCPUs (AMD EPYC)"}, {"method": "r²SCAN+rVV10", "program": "our DFT code", "values": {"volume": 15.02, "a": 3.917}, "minus_measured": {"volume": -0.04, "a": -0.003}, "volume_above_measured_percent": -0.3, "vCPU_hours": 0.18, "longest_run": "Our DFT code, r²SCAN+rVV10 single point (8 atoms, 432 k-points, spin-polarised, light settings): 31 s on 4 vCPUs (AMD EPYC)"}, {"method": "SCAN", "program": "VASP 6.6.1", "values": {"volume": 15.04, "a": 3.918}, "minus_measured": {"volume": -0.02, "a": -0.002}, "volume_above_measured_percent": -0.1}], "hybrid functionals": [{"method": "B3LYP", "program": "our DFT code", "values": {"volume": 15.64, "a": 3.97}, "minus_measured": {"volume": 0.58, "a": 0.05}, "volume_above_measured_percent": 3.9, "vCPU_hours": 1.9, "longest_run": "Our DFT code, B3LYP relaxation (4 atoms, 500 k-points, 5 steps): 4.3 min on 16 vCPUs (Intel Xeon)"}, {"method": "HSE06", "program": "our DFT code", "values": {"volume": 14.94, "a": 3.91}, "minus_measured": {"volume": -0.12, "a": -0.01}, "volume_above_measured_percent": -0.8, "vCPU_hours": 1.6, "longest_run": "Our DFT code, HSE06 single point (4 atoms, 500 k-points, spin-polarised): 2.0 min on 16 vCPUs (Intel Xeon)"}, {"method": "HSE06+D3", "program": "our DFT code", "values": {"volume": 14.36, "a": 3.858}, "minus_measured": {"volume": -0.7, "a": -0.062}, "volume_above_measured_percent": -4.7, "vCPU_hours": 1.4, "longest_run": "Our DFT code, HSE06+D3 relaxation (4 atoms, 500 k-points, 6 steps): 2.4 min on 16 vCPUs (Intel Xeon)"}, {"method": "HSEsol", "program": "our DFT code", "values": {"volume": 14.6, "a": 3.88}, "minus_measured": {"volume": -0.46, "a": -0.04}, "volume_above_measured_percent": -3.1, "vCPU_hours": 1.1, "longest_run": "Our DFT code, HSEsol single point (4 atoms, 500 k-points, spin-polarised): 70 s on 16 vCPUs (Intel Xeon)"}, {"method": "PBE0", "program": "our DFT code", "values": {"volume": 14.96, "a": 3.911}, "minus_measured": {"volume": -0.1, "a": -0.009}, "volume_above_measured_percent": -0.7, "vCPU_hours": 1.6, "longest_run": "Our DFT code, PBE0 relaxation (4 atoms, 500 k-points, 5 steps): 2.0 min on 16 vCPUs (Intel Xeon)"}, {"method": "r²SCAN0", "program": "our DFT code", "values": {"volume": 14.81, "a": 3.898}, "minus_measured": {"volume": -0.25, "a": -0.022}, "volume_above_measured_percent": -1.6, "vCPU_hours": 1.6, "longest_run": "Our DFT code, r²SCAN0 single point (4 atoms, 500 k-points, spin-polarised): 2.5 min on 16 vCPUs (AMD EPYC)"}, {"method": "r²SCANh", "program": "our DFT code", "values": {"volume": 15.01, "a": 3.916}, "minus_measured": {"volume": -0.05, "a": -0.004}, "volume_above_measured_percent": -0.3, "vCPU_hours": 1.1, "longest_run": "Our DFT code, r²SCANh single point (4 atoms, 500 k-points, spin-polarised): 92 s on 16 vCPUs (AMD EPYC)"}]}}